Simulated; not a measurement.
{"formula": "NiTa2O6", "space_group": "P4_2/mnm", "property": "magnetic order and moments", "units": {"spin moment of Ni": "μB"}, "notes": ["A real order can be non-collinear, or repeat over a longer distance than any of the few arrangements that are calculated.", "An ordered moment that is measured by neutrons includes the orbital part, and in an antiferromagnet is lowered by zero-point fluctuations of the spins, while a calculated one is the spin within a sphere.", "An atom's calculated moment is the spin within a sphere whose radius is about 0.4 of its shortest bond. That isn't what is measured: in an ionic crystal it leaves out part of the ion's spin, a tenth in one test. So no difference from a measured moment is worked out.", "A calculated order is given here only by its sort, so an antiferromagnetic one may have another pattern than the measured one.", "The measured volume is a single paper's, mostly at room temperature, and other papers' can differ from it by 1 or 2%.", "A ground state's magnetic order is among collinear orders.", "A ground state's spin moment of Ni is of the spin within an atomic sphere.", "A hybrid's magnetic order is among a few collinear orders from r²SCAN's search.", "The starting structure is a measured one from the Crystallography Open Database, with 18 atoms in the primitive cell.", "The ground states with a U are in r²SCAN+U (U = 2.4 eV on Ni) and PBE+U (U = 6.2 eV on Ni).", "Each ground state has the lowest of a few collinear magnetic orders, which needn't be the real crystal's.", "A method without structure_from relaxed the crystal itself. Its time sums all of its runs on this crystal, with any search of magnetic orders. A method with structure_from starts from that ground state, whose runs its time leaves out, and so does one with relaxed_again_from, which then relaxes the crystal by its own method. Runs on elements and free atoms, which many crystals share, are mostly left out too. Machines differ, so like runs' times can differ severalfold. K-points are counted before symmetry."], "measured": [{"quantity": "magnetic order", "value": "antiferromagnetic", "conditions": "k = (1/4, −1/4, 1/2), at 2 K, by neutron diffraction, on a powder", "source": "Law et al., arXiv:1401.2401, 2014"}, {"quantity": "ordered moment of Ni", "value": 1.93, "conditions": "at 2 K, by neutron diffraction, on a powder", "source": "Law et al., arXiv:1401.2401, 2014"}], "calculated": {"the local density approximation": [{"method": "LDA", "program": "our DFT code", "values": {"magnetic order": "antiferromagnetic", "spin moment of Ni": 1.45}, "volume_above_measured_percent": -4.3, "vCPU_hours": 1.9, "longest_run": "Our DFT code, LDA single point with band energies (36 atoms, 108 k-points, bands at 95 k-points, spin-polarised): 3.6 min on 16 vCPUs (AMD EPYC)"}], "GGAs": [{"method": "AM05", "program": "VASP 6.6.1", "values": {"magnetic order": "antiferromagnetic", "spin moment of Ni": 1.5}, "volume_above_measured_percent": -1.1}, {"method": "BLYP", "program": "our DFT code", "values": {"magnetic order": "antiferromagnetic", "spin moment of Ni": 1.55}, "volume_above_measured_percent": 5.1, "vCPU_hours": 1.7, "longest_run": "Our DFT code, BLYP relaxation (18 atoms, 75 k-points, spin-polarised, 9 steps): 2.2 min on 4 vCPUs (AMD EPYC)"}, {"method": "PBE", "program": "VASP 6.6.1", "values": {"magnetic order": "antiferromagnetic", "spin moment of Ni": 1.55}, "volume_above_measured_percent": 2.3}, {"method": "PBE", "program": "our DFT code", "values": {"magnetic order": "antiferromagnetic", "spin moment of Ni": 1.55}, "volume_above_measured_percent": 2.1, "vCPU_hours": 1.2, "longest_run": "Our DFT code, PBE single point with band energies (36 atoms, 96 k-points, bands at 55 k-points, spin-polarised): 71 s on 16 vCPUs (AMD EPYC)"}, {"method": "PBEsol", "program": "our DFT code", "values": {"magnetic order": "antiferromagnetic", "spin moment of Ni": 1.51}, "volume_above_measured_percent": -1.5, "vCPU_hours": 1.3, "longest_run": "Our DFT code, PBEsol single point with band energies (36 atoms, 96 k-points, bands at 55 k-points, spin-polarised): 79 s on 16 vCPUs (AMD EPYC)"}, {"method": "PBEsol", "program": "VASP 6.6.1", "values": {"magnetic order": "antiferromagnetic", "spin moment of Ni": 1.51}, "volume_above_measured_percent": -1.4}, {"method": "revPBE", "program": "our DFT code", "values": {"magnetic order": "antiferromagnetic", "spin moment of Ni": 1.57}, "volume_above_measured_percent": 4.0, "vCPU_hours": 1.5, "longest_run": "Our DFT code, revPBE relaxation (18 atoms, 75 k-points, spin-polarised, 7 steps): 1.8 min on 4 vCPUs (AMD EPYC)"}, {"method": "RPBE", "program": "our DFT code", "values": {"magnetic order": "antiferromagnetic", "spin moment of Ni": 1.58}, "volume_above_measured_percent": 4.8, "vCPU_hours": 1.8, "longest_run": "Our DFT code, RPBE single point with band energies (36 atoms, 96 k-points, bands at 44 k-points, spin-polarised): 2.2 min on 16 vCPUs (AMD EPYC)"}], "GGAs with dispersion forces": [{"method": "BEEF-vdW", "program": "VASP 6.6.1", "values": {"magnetic order": "antiferromagnetic", "spin moment of Ni": 1.58}, "volume_above_measured_percent": 3.3}, {"method": "optB86b-vdW", "program": "VASP 6.6.1", "values": {"magnetic order": "antiferromagnetic", "spin moment of Ni": 1.53}, "volume_above_measured_percent": 0.2}, {"method": "optB88-vdW", "program": "VASP 6.6.1", "values": {"magnetic order": "antiferromagnetic", "spin moment of Ni": 1.54}, "volume_above_measured_percent": 1.2}, {"method": "PBE+D3", "program": "our DFT code", "values": {"magnetic order": "antiferromagnetic", "spin moment of Ni": 1.54}, "volume_above_measured_percent": 0.5, "vCPU_hours": 1.6, "longest_run": "Our DFT code, PBE+D3 single point with band energies (36 atoms, 96 k-points, bands at 39 k-points, spin-polarised): 2.2 min on 16 vCPUs (Intel Xeon)"}, {"method": "rev-vdW-DF2", "program": "VASP 6.6.1", "values": {"magnetic order": "antiferromagnetic", "spin moment of Ni": 1.53}, "volume_above_measured_percent": 0.4}, {"method": "revPBE+D3", "program": "our DFT code", "caution": "Some of these results are doubtful; see the notes after them.", "values": {"magnetic order": "antiferromagnetic", "spin moment of Ni": 1.55}, "volume_above_measured_percent": 0.8, "vCPU_hours": 2.3, "longest_run": "Our DFT code, revPBE+D3 single point with band energies (36 atoms, 96 k-points, bands at 55 k-points, spin-polarised): 2.5 min on 16 vCPUs (AMD EPYC)", "notes_on_the_results": {"notes": ["D3's coefficients change steeply with this crystal's size, which may have given it a false cell, energy, modulus or magnetic order."]}}, {"method": "rVV10", "program": "VASP 6.6.1", "values": {"magnetic order": "antiferromagnetic", "spin moment of Ni": 1.55}, "volume_above_measured_percent": 3.3}, {"method": "vdW-DF-cx", "program": "VASP 6.6.1", "values": {"magnetic order": "antiferromagnetic", "spin moment of Ni": 1.52}, "volume_above_measured_percent": -0.7}, {"method": "vdW-DF2", "program": "VASP 6.6.1", "values": {"magnetic order": "antiferromagnetic", "spin moment of Ni": 1.57}, "volume_above_measured_percent": 7.2}, {"method": "vdW-DF3-opt2", "program": "VASP 6.6.1", "values": {"magnetic order": "antiferromagnetic", "spin moment of Ni": 1.52}, "volume_above_measured_percent": 0.1}], "meta-GGAs": [{"method": "LAK", "program": "VASP 6.6.1", "qualified_as": {"magnetic order": "undecided"}, "caution": "Some of these results are doubtful; see the notes after them.", "values": {"magnetic order": "ferromagnetic", "spin moment of Ni": 1.71}, "volume_above_measured_percent": 1.8, "notes_on_the_results": {"notes": ["The rougher runs and the final ones disagree by far more than their k-points explain, so they probably reached different fillings of the orbitals. So the differences from parallel spins in the list aren't couplings of the spins and aren't counted as such, and the order is in doubt."]}}, {"method": "MS2", "program": "VASP 6.6.1", "values": {"magnetic order": "antiferromagnetic", "spin moment of Ni": 1.64}, "volume_above_measured_percent": -0.8}, {"method": "revTPSS", "program": "VASP 6.6.1", "values": {"magnetic order": "antiferromagnetic", "spin moment of Ni": 1.59}, "volume_above_measured_percent": 0.2}, {"method": "r²SCAN", "program": "our DFT code", "values": {"magnetic order": "antiferromagnetic", "spin moment of Ni": 1.66}, "volume_above_measured_percent": -0.5, "vCPU_hours": 1.9, "longest_run": "Our DFT code, r²SCAN single point (36 atoms, 24 k-points, spin-polarised): 1.7 min on 4 vCPUs (AMD EPYC)"}, {"method": "r²SCAN", "program": "VASP 6.6.1", "values": {"magnetic order": "antiferromagnetic", "spin moment of Ni": 1.66}, "volume_above_measured_percent": -0.4}, {"method": "r²SCAN", "program": "ABINIT 10.8.3", "qualified_as": {"magnetic order": "undecided"}, "caution": "Some of these results are doubtful; see the notes after them.", "values": {"magnetic order": "ferromagnetic", "spin moment of Ni": 1.66}, "volume_above_measured_percent": -0.5, "notes_on_the_results": {"notes": ["The rougher runs and the final ones disagree by far more than their k-points explain, so they probably reached different fillings of the orbitals. So the differences from parallel spins in the list aren't couplings of the spins and aren't counted as such, and the order is in doubt."]}}, {"method": "r²SCAN+D3", "program": "our DFT code", "values": {"magnetic order": "antiferromagnetic", "spin moment of Ni": 1.65}, "volume_above_measured_percent": -1.1, "vCPU_hours": 1.8, "longest_run": "Our DFT code, r²SCAN+D3 single point with band energies (36 atoms, 96 k-points, bands at 10 k-points, spin-polarised): 1.8 min on 16 vCPUs (AMD EPYC)"}, {"method": "r²SCAN+D4", "program": "our DFT code", "values": {"magnetic order": "antiferromagnetic", "spin moment of Ni": 1.65}, "volume_above_measured_percent": -1.0, "vCPU_hours": 2.1, "longest_run": "Our DFT code, r²SCAN+D4 single point with band energies (36 atoms, 96 k-points, bands at 55 k-points, spin-polarised): 2.1 min on 16 vCPUs (AMD EPYC)"}, {"method": "r²SCAN+rVV10", "program": "our DFT code", "values": {"magnetic order": "antiferromagnetic", "spin moment of Ni": 1.65}, "volume_above_measured_percent": -1.3, "vCPU_hours": 2.4, "longest_run": "Our DFT code, r²SCAN+rVV10 single point with band energies (36 atoms, 96 k-points, bands at 11 k-points, spin-polarised): 99 s on 16 vCPUs (Intel Xeon)"}], "functionals with a Hubbard U": [{"method": "PBE+U", "program": "our DFT code", "values": {"magnetic order": "antiferromagnetic", "spin moment of Ni": 1.73}, "volume_above_measured_percent": 3.2, "vCPU_hours": 1.5, "longest_run": "Our DFT code, PBE+U single point with band energies (36 atoms, 96 k-points, bands at 22 k-points, spin-polarised): 88 s on 16 vCPUs (Intel Xeon)"}, {"method": "r²SCAN+U", "program": "our DFT code", "values": {"magnetic order": "antiferromagnetic", "spin moment of Ni": 1.71}, "volume_above_measured_percent": 0.0, "vCPU_hours": 1.8, "longest_run": "Our DFT code, r²SCAN+U single point with band energies (36 atoms, 96 k-points, bands at 15 k-points, spin-polarised): 1.8 min on 16 vCPUs (AMD EPYC)"}, {"method": "PBEsol with its own U and V", "program": "our DFT code", "structure_from": "r²SCAN+U", "calculation": "linear response for U and V", "magnetic_order_of_its_ground_state": "antiferromagnetic", "values": {"spin moment of Ni": 1.72}, "vCPU_hours": 16, "longest_run": "Our DFT code, PBEsol+U+V self-consistent Hubbard parameters by DFPT with ground states and bands (36 atoms, 12 k-points, 2-point q-mesh, spin-polarised): 16 min on 60 vCPUs (AMD EPYC)"}, {"method": "r²SCAN with its own U and V", "program": "our DFT code", "structure_from": "r²SCAN+U", "calculation": "linear response for U and V in r²SCAN", "magnetic_order_of_its_ground_state": "antiferromagnetic", "values": {"spin moment of Ni": 1.77}, "vCPU_hours": 503, "longest_run": "Our DFT code, r²SCAN+U+V self-consistent Hubbard parameters by finite-difference linear response in the cell and a supercell, with ground states and bands (288 atoms, 2 k-points, spin-polarised): 8.4 h on 60 vCPUs (AMD EPYC)"}], "hybrid functionals": [{"method": "B3LYP", "program": "our DFT code", "values": {"magnetic order": "antiferromagnetic", "spin moment of Ni": 1.7}, "volume_above_measured_percent": 2.3, "vCPU_hours": 22, "longest_run": "Our DFT code, B3LYP relaxation (36 atoms, 16 k-points, spin-polarised, 7 steps): 26 min on 16 vCPUs (AMD EPYC)"}, {"method": "HSE06", "program": "our DFT code", "values": {"magnetic order": "antiferromagnetic", "spin moment of Ni": 1.73}, "volume_above_measured_percent": -0.2, "vCPU_hours": 18, "longest_run": "Our DFT code, HSE06 relaxation (36 atoms, 16 k-points, spin-polarised, 5 steps): 19 min on 16 vCPUs (AMD EPYC)"}, {"method": "HSE06+D3", "program": "our DFT code", "caution": "Some of these results are doubtful; see the notes after them.", "values": {"magnetic order": "antiferromagnetic", "spin moment of Ni": 1.72}, "volume_above_measured_percent": -1.9, "vCPU_hours": 24, "longest_run": "Our DFT code, HSE06+D3 relaxation (36 atoms, 16 k-points, spin-polarised, 7 steps): 44 min on 16 vCPUs (AMD EPYC)", "notes_on_the_results": {"notes": ["D3's coefficients change steeply with this crystal's size, which may have given it a false cell, energy, modulus or magnetic order."]}}, {"method": "HSEsol", "program": "our DFT code", "values": {"magnetic order": "antiferromagnetic", "spin moment of Ni": 1.71}, "volume_above_measured_percent": -2.5, "vCPU_hours": 21, "longest_run": "Our DFT code, HSEsol relaxation (36 atoms, 16 k-points, spin-polarised, 6 steps): 22 min on 16 vCPUs (AMD EPYC)"}, {"method": "PBE0", "program": "our DFT code", "values": {"magnetic order": "antiferromagnetic", "spin moment of Ni": 1.73}, "volume_above_measured_percent": -0.2, "vCPU_hours": 15, "longest_run": "Our DFT code, PBE0 relaxation (36 atoms, 16 k-points, spin-polarised, 5 steps): 15 min on 16 vCPUs (AMD EPYC)"}, {"method": "r²SCAN0", "program": "our DFT code", "values": {"magnetic order": "antiferromagnetic", "spin moment of Ni": 1.76}, "volume_above_measured_percent": -1.6, "vCPU_hours": 20, "longest_run": "Our DFT code, r²SCAN0 relaxation (36 atoms, 16 k-points, spin-polarised, 7 steps): 25 min on 16 vCPUs (AMD EPYC)"}, {"method": "r²SCANh", "program": "our DFT code", "values": {"magnetic order": "antiferromagnetic", "spin moment of Ni": 1.71}, "volume_above_measured_percent": -0.9, "vCPU_hours": 19, "longest_run": "Our DFT code, r²SCANh relaxation (36 atoms, 16 k-points, spin-polarised, 5 steps): 13 min on 16 vCPUs (AMD EPYC)"}]}, "without_a_value": [{"methods": ["SCAN in VASP"], "why": "Our set-up doesn't run it."}, {"methods": ["r²SCAN-L in VASP"], "why": "Our set-up doesn't run it."}, {"methods": ["OFR2 in VASP"], "why": "Our set-up doesn't run it."}]}